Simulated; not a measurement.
{"formula": "AgCl", "space_group": "Fm-3m", "property": "formation and cohesive energy", "units": {"formation energy": "eV per atom", "cohesive energy": "eV per atom"}, "notes": ["A measured enthalpy of formation is usually for about 298 K, and from the elements in their standard states. It includes zero-point motion and the heat that the compound and its elements take up from 0 K, which a calculated formation energy leaves out.", "The measured volume is a single paper's, mostly at room temperature, and other papers' can differ from it by 1 or 2%.", "The starting structure is a measured one from the Crystallography Open Database, with 2 atoms in the primitive cell.", "A method without structure_from relaxed the crystal itself. Its time sums all of its runs on this crystal, with any search of magnetic orders. A method with structure_from starts from that ground state, whose runs its time leaves out, and so does one with relaxed_again_from, which then relaxes the crystal by its own method. Runs on elements and free atoms, which many crystals share, are mostly left out too. Machines differ, so like runs' times can differ severalfold. K-points are counted before symmetry."], "measured": [{"quantity": "enthalpy of formation", "value": -0.658, "conditions": "at 298 K, taken here to be of the form with space group Fm-3m", "source": "quoted by the Engineering ToolBox"}, {"quantity": "cohesive energy", "value": 2.76, "conditions": "as an enthalpy, which we made from the first enthalpy of formation above and the elements' measured enthalpies of atomisation at 298 K", "source": "for the elements, Cox et al., CODATA Key Values for Thermodynamics, 1989", "remark": "Vibrations, and the free atoms' spin–orbit coupling, usually put such a value below the cohesive energy that is calculated without them, most of all with light or with heavy elements."}], "calculated": {"learned potentials": [{"method": "MACE-MPA-0 (a learned potential that was trained on PBE), at its own relaxed structure and not DFT's", "program": "UPET 0.3.1; MACE 0.3.16; ASE 3.30", "values": {"formation energy": -0.429}, "minus_measured": {"formation energy": 0.229}, "vCPU_hours": 0.27, "longest_run": "The learned potentials MACE-MPA-0, PET-MAD, PET-OMat and PET-OMATPES, relaxation in each (11 atoms): 39 s on 4 vCPUs (AMD EPYC)", "time_is_shared_with": ["PET-MAD", "PET-OMATPES", "PET-OMat"]}, {"method": "PET-MAD (a learned potential that was trained on r²SCAN), at its own relaxed structure and not DFT's", "program": "UPET 0.3.1; MACE 0.3.16; ASE 3.30", "values": {"formation energy": -0.638}, "minus_measured": {"formation energy": 0.02}, "vCPU_hours": 0.27, "longest_run": "The learned potentials MACE-MPA-0, PET-MAD, PET-OMat and PET-OMATPES, relaxation in each (11 atoms): 39 s on 4 vCPUs (AMD EPYC)", "time_is_shared_with": ["PET-OMATPES", "PET-OMat", "MACE-MPA-0"]}, {"method": "PET-OMat (a learned potential that was trained on PBE), at its own relaxed structure and not DFT's", "program": "UPET 0.3.1; MACE 0.3.16; ASE 3.30", "values": {"formation energy": -0.426}, "minus_measured": {"formation energy": 0.232}, "vCPU_hours": 0.27, "longest_run": "The learned potentials MACE-MPA-0, PET-MAD, PET-OMat and PET-OMATPES, relaxation in each (11 atoms): 39 s on 4 vCPUs (AMD EPYC)", "time_is_shared_with": ["PET-MAD", "PET-OMATPES", "MACE-MPA-0"]}, {"method": "PET-OMATPES (a learned potential that was trained on r²SCAN), at its own relaxed structure and not DFT's", "program": "UPET 0.3.1; MACE 0.3.16; ASE 3.30", "values": {"formation energy": -0.625}, "minus_measured": {"formation energy": 0.033}, "vCPU_hours": 0.27, "longest_run": "The learned potentials MACE-MPA-0, PET-MAD, PET-OMat and PET-OMATPES, relaxation in each (11 atoms): 39 s on 4 vCPUs (AMD EPYC)", "time_is_shared_with": ["PET-MAD", "PET-OMat", "MACE-MPA-0"]}], "the local density approximation": [{"method": "LDA", "program": "our DFT code", "notes": ["Its PAW files were made for PBE, and in tests two programs' LDA formation energies typically differed by 0.01 eV per atom, and by 0.02 in oxides."], "values": {"formation energy": -0.507}, "minus_measured": {"formation energy": 0.151}, "volume_above_measured_percent": -10.0, "vCPU_hours": 0.029, "longest_run": "Our DFT code, LDA relaxation (2 atoms, 432 k-points, 5 steps): 7 s on 4 vCPUs (Intel Xeon)"}], "GGAs": [{"method": "BLYP", "program": "our DFT code", "values": {"formation energy": -0.515}, "minus_measured": {"formation energy": 0.143}, "volume_above_measured_percent": 12.0, "vCPU_hours": 0.031, "longest_run": "Our DFT code, BLYP relaxation (2 atoms, 432 k-points, 5 steps): 6 s on 4 vCPUs (Intel Xeon)"}, {"method": "PBE", "program": "VASP 6.6.1", "values": {"formation energy": -0.443}, "minus_measured": {"formation energy": 0.215}, "volume_above_measured_percent": 3.6}, {"method": "PBE", "program": "our DFT code", "values": {"formation energy": -0.452}, "minus_measured": {"formation energy": 0.206}, "volume_above_measured_percent": 3.6, "vCPU_hours": 0.019, "longest_run": "Our DFT code, PBE single point with band energies (2 atoms, 8×8×8 k-mesh, bands at 108 k-points): 4 s on 4 vCPUs (Intel Xeon)"}, {"method": "PBEsol", "program": "our DFT code", "values": {"formation energy": -0.424}, "minus_measured": {"formation energy": 0.234}, "volume_above_measured_percent": -5.2, "vCPU_hours": 0.029, "longest_run": "Our DFT code, PBEsol relaxation (2 atoms, 432 k-points, 5 steps): 6 s on 4 vCPUs (Intel Xeon)"}, {"method": "PBEsol", "program": "VASP 6.6.1", "values": {"formation energy": -0.418}, "minus_measured": {"formation energy": 0.24}, "volume_above_measured_percent": -5.1}, {"method": "revPBE", "program": "our DFT code", "values": {"formation energy": -0.402}, "minus_measured": {"formation energy": 0.256}, "volume_above_measured_percent": 9.8, "vCPU_hours": 0.031, "longest_run": "Our DFT code, revPBE relaxation (2 atoms, 6×6×6 k-mesh, 6 steps): 9 s on 4 vCPUs (Intel Xeon)"}, {"method": "RPBE", "program": "our DFT code", "values": {"formation energy": -0.425}, "minus_measured": {"formation energy": 0.233}, "volume_above_measured_percent": 12.5, "vCPU_hours": 0.029, "longest_run": "Our DFT code, RPBE single point with band energies (2 atoms, 6×6×6 k-mesh, bands at 15 k-points): 8 s on 4 vCPUs (Intel Xeon)"}], "GGAs with dispersion forces": [{"method": "BEEF-vdW", "program": "VASP 6.6.1", "values": {"formation energy": -0.586}, "minus_measured": {"formation energy": 0.072}, "volume_above_measured_percent": 8.7}, {"method": "optB86b-vdW", "program": "VASP 6.6.1", "values": {"formation energy": -0.549}, "minus_measured": {"formation energy": 0.109}, "volume_above_measured_percent": -1.4}, {"method": "optB88-vdW", "program": "VASP 6.6.1", "values": {"formation energy": -0.604}, "minus_measured": {"formation energy": 0.054}, "volume_above_measured_percent": 1.1}, {"method": "PBE+D3", "program": "our DFT code", "values": {"formation energy": -0.484}, "minus_measured": {"formation energy": 0.174}, "volume_above_measured_percent": -1.9, "vCPU_hours": 0.02, "longest_run": "Our DFT code, PBE+D3 single point (4 atoms, 256 k-points, spin-polarised, light settings): 3 s on 4 vCPUs (AMD EPYC)"}, {"method": "rev-vdW-DF2", "program": "VASP 6.6.1", "values": {"formation energy": -0.535}, "minus_measured": {"formation energy": 0.123}, "volume_above_measured_percent": -0.8}, {"method": "revPBE+D3", "program": "our DFT code", "values": {"formation energy": -0.465}, "minus_measured": {"formation energy": 0.193}, "volume_above_measured_percent": -2.2, "vCPU_hours": 0.034, "longest_run": "Our DFT code, revPBE+D3 single point with band energies (2 atoms, 6×6×6 k-mesh, bands at 15 k-points): 7 s on 4 vCPUs (Intel Xeon)"}, {"method": "rVV10", "program": "VASP 6.6.1", "values": {"formation energy": -0.599}, "minus_measured": {"formation energy": 0.059}, "volume_above_measured_percent": 2.5}, {"method": "vdW-DF-cx", "program": "VASP 6.6.1", "values": {"formation energy": -0.494}, "minus_measured": {"formation energy": 0.164}, "volume_above_measured_percent": -3.5}, {"method": "vdW-DF2", "program": "VASP 6.6.1", "values": {"formation energy": -0.722}, "minus_measured": {"formation energy": -0.064}, "volume_above_measured_percent": 13.5}, {"method": "vdW-DF3-opt2", "program": "VASP 6.6.1", "values": {"formation energy": -0.552}, "minus_measured": {"formation energy": 0.106}, "volume_above_measured_percent": -1.9}, {"method": "BEEF-vdW, with its ensemble's spread", "program": "VASP 6.6.1", "relaxed_again_from": "r²SCAN", "uncertainty_of_the_calculation": {"formation energy": 0.18}, "values": {"formation energy": -0.586}, "minus_measured": {"formation energy": 0.072}}], "meta-GGAs": [{"method": "LAK", "program": "VASP 6.6.1", "values": {"formation energy": -0.897}, "minus_measured": {"formation energy": -0.239}, "volume_above_measured_percent": 7.5}, {"method": "MS2", "program": "VASP 6.6.1", "values": {"formation energy": -0.388}, "minus_measured": {"formation energy": 0.27}, "volume_above_measured_percent": -0.5}, {"method": "revTPSS", "program": "VASP 6.6.1", "notes": ["In our tests this functional took one or more elements, which it isn't run on, to energies that seem too low by over 0.1 eV per atom. A compound could do the same."], "values": {"formation energy": -0.326}, "minus_measured": {"formation energy": 0.332}, "volume_above_measured_percent": -1.0}, {"method": "r²SCAN", "program": "our DFT code", "values": {"formation energy": -0.642, "cohesive energy": 2.73}, "minus_measured": {"formation energy": 0.016, "cohesive energy": -0.03}, "volume_above_measured_percent": 0.0, "vCPU_hours": 0.029, "longest_run": "Our DFT code, r²SCAN single point with band energies (2 atoms, 6×6×6 k-mesh, bands at 68 k-points): 4 s on 4 vCPUs (Intel Xeon)"}, {"method": "r²SCAN", "program": "VASP 6.6.1", "values": {"formation energy": -0.637, "cohesive energy": 2.71}, "minus_measured": {"formation energy": 0.021, "cohesive energy": -0.05}, "volume_above_measured_percent": 0.0}, {"method": "r²SCAN", "program": "ABINIT 10.8.3", "values": {"formation energy": -0.625}, "minus_measured": {"formation energy": 0.033}, "volume_above_measured_percent": 0.1}, {"method": "r²SCAN+D3", "program": "our DFT code", "values": {"formation energy": -0.659}, "minus_measured": {"formation energy": -0.001}, "volume_above_measured_percent": -2.3, "vCPU_hours": 0.033, "longest_run": "Our DFT code, r²SCAN+D3 relaxation (2 atoms, 6×6×6 k-mesh, 4 steps): 6 s on 4 vCPUs (Intel Xeon)"}, {"method": "r²SCAN+D4", "program": "our DFT code", "values": {"formation energy": -0.669}, "minus_measured": {"formation energy": -0.011}, "volume_above_measured_percent": -1.7, "vCPU_hours": 0.036, "longest_run": "Our DFT code, r²SCAN+D4 relaxation (2 atoms, 6×6×6 k-mesh, 4 steps): 6 s on 4 vCPUs (Intel Xeon)"}, {"method": "r²SCAN+rVV10", "program": "our DFT code", "values": {"formation energy": -0.673, "cohesive energy": 2.91}, "minus_measured": {"formation energy": -0.015, "cohesive energy": 0.15}, "volume_above_measured_percent": -2.5, "vCPU_hours": 0.061, "longest_run": "Our DFT code, r²SCAN+rVV10 relaxation (2 atoms, 6×6×6 k-mesh, 6 steps): 19 s on 4 vCPUs (Intel Xeon)"}, {"method": "r²SCAN-L", "program": "VASP 6.6.1", "notes": ["In our tests this functional took one or more elements, which it isn't run on, to energies that seem too low by over 0.1 eV per atom. A compound could do the same."], "values": {"formation energy": -0.627}, "minus_measured": {"formation energy": 0.031}, "volume_above_measured_percent": 1.5}, {"method": "SCAN", "program": "VASP 6.6.1", "values": {"formation energy": -0.612}, "minus_measured": {"formation energy": 0.046}, "volume_above_measured_percent": -1.0}], "hybrid functionals": [{"method": "B3LYP", "program": "our DFT code", "values": {"formation energy": -0.648}, "minus_measured": {"formation energy": 0.01}, "volume_above_measured_percent": 9.6, "vCPU_hours": 0.093, "longest_run": "Our DFT code, B3LYP relaxation (2 atoms, 5×5×5 k-mesh, 4 steps): 10 s on 16 vCPUs (Intel Xeon)"}, {"method": "HSE06", "program": "our DFT code", "values": {"formation energy": -0.597}, "minus_measured": {"formation energy": 0.061}, "volume_above_measured_percent": 3.3, "vCPU_hours": 0.22, "longest_run": "Our DFT code, HSE06 relaxation (2 atoms, 5×5×5 k-mesh, 3 steps): 35 s on 16 vCPUs (Intel Xeon)"}, {"method": "HSE06", "program": "VASP 6.6.1", "values": {"formation energy": -0.588}, "minus_measured": {"formation energy": 0.07}, "volume_above_measured_percent": 3.7}, {"method": "HSE06+D3", "program": "our DFT code", "values": {"formation energy": -0.602}, "minus_measured": {"formation energy": 0.056}, "volume_above_measured_percent": -3.0, "vCPU_hours": 0.24, "longest_run": "Our DFT code, r²SCAN+rVV10 relaxation (2 atoms, 6×6×6 k-mesh, 6 steps): 19 s on 4 vCPUs (Intel Xeon)"}, {"method": "HSEsol", "program": "our DFT code", "values": {"formation energy": -0.576}, "minus_measured": {"formation energy": 0.082}, "volume_above_measured_percent": -3.4, "vCPU_hours": 0.27, "longest_run": "Our DFT code, HSEsol relaxation (2 atoms, 5×5×5 k-mesh, 4 steps): 44 s on 16 vCPUs (Intel Xeon)"}, {"method": "PBE0", "program": "our DFT code", "values": {"formation energy": -0.608}, "minus_measured": {"formation energy": 0.05}, "volume_above_measured_percent": 3.0, "vCPU_hours": 0.48, "longest_run": "Our DFT code, PBE0 single point with band energies (2 atoms, 7×7×7 k-mesh, bands at 2 k-points): 78 s on 16 vCPUs (Intel Xeon)"}, {"method": "r²SCAN0", "program": "our DFT code", "values": {"formation energy": -0.757}, "minus_measured": {"formation energy": -0.099}, "volume_above_measured_percent": 0.8, "vCPU_hours": 0.22, "longest_run": "Our DFT code, r²SCAN0 relaxation (2 atoms, 5×5×5 k-mesh, 3 steps): 36 s on 16 vCPUs (Intel Xeon)"}, {"method": "r²SCANh", "program": "our DFT code", "values": {"formation energy": -0.689}, "minus_measured": {"formation energy": -0.031}, "volume_above_measured_percent": 0.3, "vCPU_hours": 0.2, "longest_run": "Our DFT code, r²SCANh relaxation (2 atoms, 5×5×5 k-mesh, 3 steps): 33 s on 16 vCPUs (Intel Xeon)"}], "the RPA": [{"method": "RPA", "program": "VASP 6.6.1", "structure_from": "r²SCAN", "uncertainty_of_the_calculation": {"formation energy": 0.03, "cohesive energy": 0.07}, "notes": ["The RPA's orbitals, r²SCAN's and not PBEsol's, were chosen here partly because they matched measured energies and volumes slightly better, in tests that may have included this crystal."], "values": {"formation energy": -0.61, "cohesive energy": 2.56}, "minus_measured": {"formation energy": 0.05, "cohesive energy": -0.2}}], "quantum Monte Carlo and coupled clusters": [{"method": "AFQMC", "program": "Our DFT code; VASP 6.6.1", "structure_from": "r²SCAN", "uncertainty_of_the_calculation": {"cohesive energy": 0.06}, "notes": ["Our DFT code calculated the energy by auxiliary-field quantum Monte Carlo (AFQMC) for the structure that r²SCAN relaxed, in a supercell of 8 atoms at one k-point, with a basis made from PBEsol's orbitals. VASP carried it to the infinite crystal by the random-phase approximation (RPA) on Hartree–Fock orbitals."], "values": {"cohesive energy": 2.79}, "minus_measured": {"cohesive energy": 0.03}}, {"method": "diffusion Monte Carlo", "program": "QMCPACK 4.4.0; Quantum ESPRESSO 7.5", "structure_from": "r²SCAN", "uncertainty_of_the_calculation": {"cohesive energy": 0.1}, "notes": ["In our tests, compounds of Cu, Ag and Au were bound too weakly, by up to 0.6 eV for each such atom, so the cohesive energy of AgCl may be up to 0.30 eV per atom too low, beyond its error."], "values": {"cohesive energy": 2.64}, "minus_measured": {"cohesive energy": -0.12}}]}, "without_a_value": [{"methods": ["AM05 in VASP"], "why": "It ran, and gave no value of this that we count. Its report says: Elemental Cl couldn't be calculated in AM05, so there is no formation energy."}, {"methods": ["OFR2 in VASP"], "why": "Our set-up doesn't run it."}]}